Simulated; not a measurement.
{"formula": "HfAl3", "space_group": "I4/mmm", "property": "formation and cohesive energy", "units": {"formation energy": "eV per atom", "cohesive energy": "eV per atom"}, "notes": ["A measured enthalpy of formation is usually for about 298 K, and from the elements in their standard states. It includes zero-point motion and the heat that the compound and its elements take up from 0 K, which a calculated formation energy leaves out.", "The starting structure is a calculated one from the Materials Project, with 8 atoms in the primitive cell.", "A method without structure_from relaxed the crystal itself. Its time sums all of its runs on this crystal, with any search of magnetic orders. A method with structure_from starts from that ground state, whose runs its time leaves out, and so does one with relaxed_again_from, which then relaxes the crystal by its own method. Runs on elements and free atoms, which many crystals share, are mostly left out too. Machines differ, so like runs' times can differ severalfold. K-points are counted before symmetry."], "notes_on_several_methods": [{"methods": ["r²SCAN in our DFT code", "r²SCAN in VASP 6.6.1", "r²SCAN+rVV10", "r²SCAN+rVV10, corrected for spin–orbit coupling", "r²SCAN, corrected for spin–orbit coupling"], "note": "In tests, the formation energies of hafnium's oxides and nitrides differed by up to 0.07 eV per atom between programs that used the same functional."}], "measured": [{"quantity": "enthalpy of formation", "value": -0.384, "conditions": "give or take 0.021, at 300 K, by direct drop calorimetry, taken here to be of the form with space group I4/mmm", "source": "Delsante et al., Thermochimica Acta, 2024"}, {"quantity": "cohesive energy", "value": 4.55, "conditions": "as an enthalpy, which we made from the first enthalpy of formation above and the elements' measured enthalpies of atomisation at 298 K", "source": "for the elements, Li, A Compendium of Geochemistry, 2000, Table I-2, mostly from the NBS tables of 1982; Cox et al., CODATA Key Values for Thermodynamics, 1989", "remark": "Vibrations, and the free atoms' spin–orbit coupling, usually put such a value below the cohesive energy that is calculated without them, most of all with light or with heavy elements."}], "calculated": {"learned potentials": [{"method": "MACE-MPA-0 (a learned potential that was trained on PBE), at its own relaxed structure and not DFT's", "program": "UPET 0.3.1; MACE 0.3.16; ASE 3.30", "values": {"formation energy": -0.385}, "minus_measured": {"formation energy": -0.001}, "vCPU_hours": 0.27, "longest_run": "The learned potentials MACE-MPA-0, PET-MAD, PET-OMat and PET-OMATPES, relaxation in each (10 atoms): 32 s on 4 vCPUs (AMD EPYC)", "time_is_shared_with": ["PET-MAD", "PET-OMATPES", "PET-OMat"]}, {"method": "PET-MAD (a learned potential that was trained on r²SCAN), at its own relaxed structure and not DFT's", "program": "UPET 0.3.1; MACE 0.3.16; ASE 3.30", "values": {"formation energy": -0.418}, "minus_measured": {"formation energy": -0.034}, "vCPU_hours": 0.27, "longest_run": "The learned potentials MACE-MPA-0, PET-MAD, PET-OMat and PET-OMATPES, relaxation in each (10 atoms): 32 s on 4 vCPUs (AMD EPYC)", "time_is_shared_with": ["PET-OMATPES", "PET-OMat", "MACE-MPA-0"]}, {"method": "PET-OMat (a learned potential that was trained on PBE), at its own relaxed structure and not DFT's", "program": "UPET 0.3.1; MACE 0.3.16; ASE 3.30", "values": {"formation energy": -0.381}, "minus_measured": {"formation energy": 0.003}, "vCPU_hours": 0.27, "longest_run": "The learned potentials MACE-MPA-0, PET-MAD, PET-OMat and PET-OMATPES, relaxation in each (10 atoms): 32 s on 4 vCPUs (AMD EPYC)", "time_is_shared_with": ["PET-MAD", "PET-OMATPES", "MACE-MPA-0"]}, {"method": "PET-OMATPES (a learned potential that was trained on r²SCAN), at its own relaxed structure and not DFT's", "program": "UPET 0.3.1; MACE 0.3.16; ASE 3.30", "values": {"formation energy": -0.428}, "minus_measured": {"formation energy": -0.044}, "vCPU_hours": 0.27, "longest_run": "The learned potentials MACE-MPA-0, PET-MAD, PET-OMat and PET-OMATPES, relaxation in each (10 atoms): 32 s on 4 vCPUs (AMD EPYC)", "time_is_shared_with": ["PET-MAD", "PET-OMat", "MACE-MPA-0"]}], "the local density approximation": [{"method": "LDA", "program": "our DFT code", "notes": ["Its PAW files were made for PBE, and in tests two programs' LDA formation energies typically differed by 0.01 eV per atom, and by 0.02 in oxides."], "values": {"formation energy": -0.428}, "minus_measured": {"formation energy": -0.044}, "vCPU_hours": 0.041, "longest_run": "Our DFT code, LDA relaxation (8 atoms, 400 k-points, 6 steps): 7 s on 4 vCPUs (AMD EPYC)"}], "GGAs": [{"method": "AM05", "program": "VASP 6.6.1", "values": {"formation energy": -0.409}, "minus_measured": {"formation energy": -0.025}}, {"method": "BLYP", "program": "our DFT code", "values": {"formation energy": -0.386}, "minus_measured": {"formation energy": -0.002}, "vCPU_hours": 0.042, "longest_run": "Our DFT code, BLYP single point with band energies (8 atoms, 400 k-points, bands at 157 k-points): 8 s on 4 vCPUs (AMD EPYC)"}, {"method": "PBE", "program": "VASP 6.6.1", "values": {"formation energy": -0.397}, "minus_measured": {"formation energy": -0.013}}, {"method": "PBE", "program": "our DFT code", "values": {"formation energy": -0.397}, "minus_measured": {"formation energy": -0.013}, "vCPU_hours": 0.04, "longest_run": "Our DFT code, PBE single point with band energies (8 atoms, 400 k-points, bands at 157 k-points): 8 s on 4 vCPUs (AMD EPYC)"}, {"method": "PBEsol", "program": "our DFT code", "values": {"formation energy": -0.411}, "minus_measured": {"formation energy": -0.027}, "vCPU_hours": 0.04, "longest_run": "Our DFT code, PBEsol relaxation (8 atoms, 400 k-points, 5 steps): 7 s on 4 vCPUs (AMD EPYC)"}, {"method": "PBEsol", "program": "VASP 6.6.1", "values": {"formation energy": -0.409}, "minus_measured": {"formation energy": -0.025}}, {"method": "revPBE", "program": "our DFT code", "values": {"formation energy": -0.388}, "minus_measured": {"formation energy": -0.004}, "vCPU_hours": 0.042, "longest_run": "Our DFT code, revPBE single point with band energies (8 atoms, 400 k-points, bands at 157 k-points): 8 s on 4 vCPUs (AMD EPYC)"}, {"method": "RPBE", "program": "our DFT code", "values": {"formation energy": -0.385}, "minus_measured": {"formation energy": -0.001}, "vCPU_hours": 0.041, "longest_run": "Our DFT code, RPBE single point with band energies (8 atoms, 400 k-points, bands at 157 k-points): 8 s on 4 vCPUs (AMD EPYC)"}], "GGAs with dispersion forces": [{"method": "BEEF-vdW", "program": "VASP 6.6.1", "values": {"formation energy": -0.398}, "minus_measured": {"formation energy": -0.014}}, {"method": "optB86b-vdW", "program": "VASP 6.6.1", "values": {"formation energy": -0.405}, "minus_measured": {"formation energy": -0.021}}, {"method": "optB88-vdW", "program": "VASP 6.6.1", "values": {"formation energy": -0.403}, "minus_measured": {"formation energy": -0.019}}, {"method": "PBE+D3", "program": "our DFT code", "values": {"formation energy": -0.416}, "minus_measured": {"formation energy": -0.032}, "vCPU_hours": 0.04, "longest_run": "Our DFT code, PBE+D3 single point with band energies (8 atoms, 400 k-points, bands at 157 k-points): 7 s on 4 vCPUs (AMD EPYC)"}, {"method": "rev-vdW-DF2", "program": "VASP 6.6.1", "values": {"formation energy": -0.404}, "minus_measured": {"formation energy": -0.02}}, {"method": "revPBE+D3", "program": "our DFT code", "values": {"formation energy": -0.422}, "minus_measured": {"formation energy": -0.038}, "vCPU_hours": 0.042, "longest_run": "Our DFT code, revPBE+D3 relaxation (8 atoms, 400 k-points, 6 steps): 7 s on 4 vCPUs (AMD EPYC)"}, {"method": "rVV10", "program": "VASP 6.6.1", "values": {"formation energy": -0.388}, "minus_measured": {"formation energy": -0.004}}, {"method": "vdW-DF-cx", "program": "VASP 6.6.1", "values": {"formation energy": -0.406}, "minus_measured": {"formation energy": -0.022}}, {"method": "vdW-DF2", "program": "VASP 6.6.1", "values": {"formation energy": -0.38}, "minus_measured": {"formation energy": 0.004}}, {"method": "vdW-DF3-opt2", "program": "VASP 6.6.1", "values": {"formation energy": -0.406}, "minus_measured": {"formation energy": -0.022}}, {"method": "BEEF-vdW, with its ensemble's spread", "program": "VASP 6.6.1", "relaxed_again_from": "r²SCAN", "uncertainty_of_the_calculation": {"formation energy": 0.02}, "values": {"formation energy": -0.398}, "minus_measured": {"formation energy": -0.014}}], "meta-GGAs": [{"method": "LAK", "program": "VASP 6.6.1", "values": {"formation energy": -0.42}, "minus_measured": {"formation energy": -0.036}}, {"method": "MS2", "program": "VASP 6.6.1", "values": {"formation energy": -0.409}, "minus_measured": {"formation energy": -0.025}}, {"method": "OFR2", "program": "VASP 6.6.1", "notes": ["In our tests this functional took one or more elements, which it isn't run on, to energies that seem too low by over 0.1 eV per atom. A compound could do the same."], "values": {"formation energy": -0.416}, "minus_measured": {"formation energy": -0.032}}, {"method": "revTPSS", "program": "VASP 6.6.1", "notes": ["In our tests this functional took one or more elements, which it isn't run on, to energies that seem too low by over 0.1 eV per atom. A compound could do the same."], "values": {"formation energy": -0.416}, "minus_measured": {"formation energy": -0.032}}, {"method": "r²SCAN", "program": "our DFT code", "values": {"formation energy": -0.439, "cohesive energy": 4.72}, "minus_measured": {"formation energy": -0.055, "cohesive energy": 0.17}, "vCPU_hours": 0.081, "longest_run": "Our DFT code, r²SCAN relaxation (8 atoms, 400 k-points, 5 steps): 15 s on 4 vCPUs (Intel Xeon Platinum 8488C)"}, {"method": "r²SCAN", "program": "VASP 6.6.1", "values": {"formation energy": -0.44, "cohesive energy": 4.75}, "minus_measured": {"formation energy": -0.056, "cohesive energy": 0.2}}, {"method": "r²SCAN", "program": "ABINIT 10.8.3", "values": {"formation energy": -0.439}, "minus_measured": {"formation energy": -0.055}}, {"method": "r²SCAN+D3", "program": "our DFT code", "values": {"formation energy": -0.447}, "minus_measured": {"formation energy": -0.063}, "vCPU_hours": 0.058, "longest_run": "Our DFT code, r²SCAN+D3 single point with band energies (8 atoms, 400 k-points, bands at 157 k-points): 9 s on 4 vCPUs (AMD EPYC)"}, {"method": "r²SCAN+D4", "program": "our DFT code", "values": {"formation energy": -0.437}, "minus_measured": {"formation energy": -0.053}, "vCPU_hours": 0.066, "longest_run": "Our DFT code, r²SCAN+D4 single point with band energies (8 atoms, 400 k-points, bands at 157 k-points): 9 s on 4 vCPUs (AMD EPYC)"}, {"method": "r²SCAN+rVV10", "program": "our DFT code", "values": {"formation energy": -0.438, "cohesive energy": 4.92}, "minus_measured": {"formation energy": -0.054, "cohesive energy": 0.37}, "vCPU_hours": 0.11, "longest_run": "Our DFT code, r²SCAN+rVV10 relaxation (8 atoms, 400 k-points, 5 steps): 9 s on 16 vCPUs (AMD EPYC)"}, {"method": "r²SCAN-L", "program": "VASP 6.6.1", "notes": ["In our tests this functional took one or more elements, which it isn't run on, to energies that seem too low by over 0.1 eV per atom. A compound could do the same."], "values": {"formation energy": -0.411}, "minus_measured": {"formation energy": -0.027}}, {"method": "SCAN", "program": "VASP 6.6.1", "values": {"formation energy": -0.423}, "minus_measured": {"formation energy": -0.039}}, {"method": "r²SCAN+rVV10, corrected for spin–orbit coupling", "program": "our DFT code", "structure_from": "r²SCAN+rVV10", "spin_orbit_shift_from": {"formation energy": "r²SCAN+rVV10+SOC in our DFT code", "cohesive energy": "r²SCAN+rVV10+SOC in our DFT code"}, "values": {"formation energy": -0.438, "cohesive energy": 4.83}, "minus_measured": {"formation energy": -0.054, "cohesive energy": 0.28}, "vCPU_hours": 0.04, "longest_run": "Our DFT code, r²SCAN+rVV10+SOC single point with density of states (8 atoms, 144 k-points, 1,152-point k-mesh for the density of states): 9 s on 16 vCPUs (AMD EPYC)"}, {"method": "r²SCAN, corrected for spin–orbit coupling", "program": "our DFT code", "structure_from": "r²SCAN", "spin_orbit_shift_from": {"formation energy": "r²SCAN+SOC in our DFT code", "cohesive energy": "r²SCAN+SOC in our DFT code"}, "values": {"formation energy": -0.439, "cohesive energy": 4.64}, "minus_measured": {"formation energy": -0.055, "cohesive energy": 0.09}, "vCPU_hours": 0.024, "longest_run": "Our DFT code, r²SCAN+SOC single point with density of states (8 atoms, 144 k-points, 1,152-point k-mesh for the density of states): 22 s on 4 vCPUs (Intel Xeon 6975P-C)"}], "hybrid functionals": [{"method": "B3LYP", "program": "our DFT code", "values": {"formation energy": -0.457}, "minus_measured": {"formation energy": -0.073}, "vCPU_hours": 0.64, "longest_run": "Our DFT code, B3LYP relaxation (8 atoms, 147 k-points, 6 steps): 2.1 min on 16 vCPUs (AMD EPYC)"}, {"method": "HSE06", "program": "our DFT code", "values": {"formation energy": -0.451}, "minus_measured": {"formation energy": -0.067}, "vCPU_hours": 0.93, "longest_run": "Our DFT code, HSE06 relaxation (8 atoms, 147 k-points, 6 steps): 3.1 min on 16 vCPUs (AMD EPYC)"}, {"method": "HSE06", "program": "VASP 6.6.1", "values": {"formation energy": -0.449}, "minus_measured": {"formation energy": -0.065}}, {"method": "HSE06+D3", "program": "our DFT code", "values": {"formation energy": -0.48}, "minus_measured": {"formation energy": -0.096}, "vCPU_hours": 0.75, "longest_run": "Our DFT code, HSE06+D3 relaxation (8 atoms, 147 k-points, 6 steps): 2.5 min on 16 vCPUs (AMD EPYC)"}, {"method": "HSEsol", "program": "our DFT code", "values": {"formation energy": -0.464}, "minus_measured": {"formation energy": -0.08}, "vCPU_hours": 2.1, "longest_run": "Our DFT code, HSEsol relaxation (8 atoms, 147 k-points, 6 steps): 7.7 min on 16 vCPUs (Intel Xeon)"}, {"method": "PBE0", "program": "our DFT code", "values": {"formation energy": -0.47}, "minus_measured": {"formation energy": -0.086}, "vCPU_hours": 1.0, "longest_run": "Our DFT code, PBE0 relaxation (8 atoms, 147 k-points, 5 steps): 3.5 min on 16 vCPUs (Intel Xeon)"}, {"method": "r²SCAN0", "program": "our DFT code", "values": {"formation energy": -0.492}, "minus_measured": {"formation energy": -0.108}, "vCPU_hours": 1.7, "longest_run": "Our DFT code, r²SCAN0 relaxation (8 atoms, 147 k-points, 4 steps): 6.1 min on 16 vCPUs (Intel Xeon)"}, {"method": "r²SCANh", "program": "our DFT code", "values": {"formation energy": -0.461}, "minus_measured": {"formation energy": -0.077}, "vCPU_hours": 1.2, "longest_run": "Our DFT code, r²SCANh relaxation (8 atoms, 147 k-points, 4 steps): 4.2 min on 16 vCPUs (Intel Xeon)"}, {"method": "HSE06, corrected for spin–orbit coupling", "program": "our DFT code", "structure_from": "HSE06", "spin_orbit_shift_from": {"formation energy": "r²SCAN+SOC in our DFT code"}, "values": {"formation energy": -0.451}, "minus_measured": {"formation energy": -0.067}, "vCPU_hours": 0.058, "longest_run": "Our DFT code, r²SCAN+SOC single point with density of states (8 atoms, 144 k-points, 1,152-point k-mesh for the density of states): 13 s on 16 vCPUs (Intel Xeon)"}], "the RPA": [{"method": "RPA", "program": "VASP 6.6.1", "structure_from": "r²SCAN", "uncertainty_of_the_calculation": {"formation energy": 0.03, "cohesive energy": 0.08}, "notes": ["The RPA's orbitals, r²SCAN's and not PBEsol's, were chosen here partly because they matched measured energies and volumes slightly better, in tests that may have included this crystal."], "values": {"formation energy": -0.4, "cohesive energy": 4.41}, "minus_measured": {"formation energy": -0.02, "cohesive energy": -0.14}}]}, "without_a_value": [{"methods": ["AFQMC on cohesion, on r²SCAN in our DFT code"], "why": "Our set-up doesn't run it: AFQMC isn't set up for Hf, for want of an atomic dataset with which its Hartree–Fock and RPA parts are known to be sound."}, {"methods": ["diffusion Monte Carlo on cohesion, on r²SCAN in our DFT code"], "why": "Our set-up doesn't run it: This tool has no energy for a free atom of Hf."}]}